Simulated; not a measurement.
{"formula": "Sb", "space_group": "R-3m", "property": "thermal expansion", "units": {"linear thermal expansion": "10⁻⁶/K"}, "notes": ["The starting structure is a measured one from the Crystallography Open Database, with 2 atoms in the primitive cell.", "A method without structure_from relaxed the crystal itself. Its time sums all of its runs on this crystal, with any search of magnetic orders. A method with structure_from starts from that ground state, whose runs its time leaves out, and so does one with relaxed_again_from, which then relaxes the crystal by its own method. Runs on elements and free atoms, which many crystals share, are mostly left out too. Machines differ, so like runs' times can differ severalfold. K-points are counted before symmetry."], "measured": [{"quantity": "linear thermal expansion", "value": 10.9, "conditions": "at 293 K, from the expansions along both axes, on single crystals", "source": "assessed by Corruccini and Gniewek, NBS Monograph 29, 1961"}, {"quantity": "Grüneisen parameter", "value": 1, "conditions": "roughly, at room temperature, from the thermal expansion, on single crystals", "source": "White, Journal of Physics C: Solid State Physics, 1972"}], "calculated": {"meta-GGAs": [{"method": "r²SCAN+rVV10, quasi-harmonic to first order, at 300 K", "program": "The DFT code; the learned potential PET-OMAD; the learned potential PET-MAD; the learned potential PET-OMat", "structure_from": "r²SCAN+rVV10", "calculation": "quasi-harmonic phonons", "qualified_as": {"linear thermal expansion": "a mean over directions"}, "notes": ["Learned potentials only chose its wavevectors and screened its stability.", "This first-order formula was chosen here over the full quasi-harmonic one because it matched measured expansions better, and this crystal may have been among those compared."], "values": {"linear thermal expansion": 11.9, "Grüneisen parameter": 0.929}, "minus_measured": {"linear thermal expansion": 1.0, "Grüneisen parameter": -0.071}, "vCPU_hours": 12, "longest_run": "r²SCAN+rVV10 single point (8 atoms, 128 k-points): 96 s on 16 vCPUs (Intel Xeon)"}]}, "without_a_value": [{"methods": ["quasi-harmonic phonons (functional: PBEsol)"], "why": "Our set-up doesn't run it: A crystal of layers, chains or molecules needs r2SCAN for its expansion, since that comes with the dispersion that holds them together."}, {"methods": ["quasi-harmonic phonons in a learned potential (potential: PET-MAD)", "quasi-harmonic phonons in a learned potential (potential: PET-OMAD)", "quasi-harmonic phonons in a learned potential (potential: PET-OMat)"], "why": "Our set-up doesn't run it: These potentials have no dispersion, so they give no expansion for a crystal of layers, chains or molecules."}]}